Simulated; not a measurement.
{"formula": "TiO2", "space_group": "I4_1/amd", "property": "heat capacity and entropy", "units": {"heat capacity": "J/(K·mol of atoms)", "standard entropy": "J/(K·mol of atoms)"}, "notes": ["A measured heat capacity is at constant pressure, and so tends to lie above one at constant volume. It also includes any share of the spins and of the conduction electrons.", "A measured entropy includes any share of the spins and of the conduction electrons, and what expansion adds, which a value at a fixed volume leaves out.", "The starting structure is a measured one from the Crystallography Open Database, with 6 atoms in the primitive cell.", "A method without structure_from relaxed the crystal itself. Its time sums all of its runs on this crystal, with any search of magnetic orders. A method with structure_from starts from that ground state, whose runs its time leaves out, and so does one with relaxed_again_from, which then relaxes the crystal by its own method. Runs on elements and free atoms, which many crystals share, are mostly left out too. Machines differ, so like runs' times can differ severalfold. K-points are counted before symmetry."], "measured": [{"quantity": "heat capacity", "value": 18.44, "conditions": "at 298 K", "source": "assessed by Robie and Hemingway, U.S. Geological Survey Bulletin 2131, 1995"}, {"quantity": "standard entropy", "value": 16.63, "conditions": "at 298 K", "source": "assessed by Robie and Hemingway, U.S. Geological Survey Bulletin 2131, 1995"}], "calculated": {"learned potentials": [{"method": "PET-MAD", "program": "the learned potential PET-MAD", "relaxed_again_from": "r²SCAN", "calculation": "harmonic phonons in a learned potential", "qualified_as": {"heat capacity": "harmonic, at constant volume, on a structure that the potential relaxed and DFT didn't, at 298 K", "standard entropy": "harmonic, on a structure that the potential relaxed and DFT didn't, at 298 K"}, "values": {"heat capacity": 18.8, "standard entropy": 17.6}, "minus_measured": {"heat capacity": 0.4, "standard entropy": 1.0}, "vCPU_hours": 0.031, "longest_run": "phonopy, phonon spectrum and thermal properties from given force constants (6 atoms): 1 s on 4 vCPUs (Intel Xeon)"}, {"method": "PET-OMAD", "program": "the learned potential PET-OMAD", "relaxed_again_from": "r²SCAN", "calculation": "harmonic phonons in a learned potential", "qualified_as": {"heat capacity": "harmonic, at constant volume, on a structure that the potential relaxed and DFT didn't, at 298 K", "standard entropy": "harmonic, on a structure that the potential relaxed and DFT didn't, at 298 K"}, "values": {"heat capacity": 18.7, "standard entropy": 17.5}, "minus_measured": {"heat capacity": 0.3, "standard entropy": 0.9}, "vCPU_hours": 0.026, "longest_run": "phonopy, phonon spectrum and thermal properties from given force constants (6 atoms): 2 s on 4 vCPUs (Intel Xeon)"}, {"method": "PET-OMat", "program": "the learned potential PET-OMat", "relaxed_again_from": "r²SCAN", "calculation": "harmonic phonons in a learned potential", "qualified_as": {"heat capacity": "harmonic, at constant volume, on a structure that the potential relaxed and DFT didn't, at 298 K", "standard entropy": "harmonic, on a structure that the potential relaxed and DFT didn't, at 298 K"}, "values": {"heat capacity": 18.9, "standard entropy": 18.0}, "minus_measured": {"heat capacity": 0.5, "standard entropy": 1.4}, "vCPU_hours": 0.023, "longest_run": "phonopy, phonon spectrum and thermal properties from given force constants (6 atoms): 1 s on 4 vCPUs (Intel Xeon)"}], "GGAs": [{"method": "PBEsol", "program": "dft", "relaxed_again_from": "r²SCAN", "calculation": "harmonic phonons", "qualified_as": {"heat capacity": "harmonic, at constant volume, at 298 K, on the crystal relaxed again in that", "standard entropy": "harmonic, at 298 K, on the crystal relaxed again in that"}, "values": {"heat capacity": 18.6, "standard entropy": 17.4}, "minus_measured": {"heat capacity": 0.2, "standard entropy": 0.8}, "vCPU_hours": 1.7, "longest_run": "PBEsol single point (24 atoms, 128 k-points): 33 s on 16 vCPUs (AMD EPYC)"}], "meta-GGAs": [{"method": "r²SCAN", "program": "dft", "structure_from": "r²SCAN", "calculation": "harmonic phonons", "qualified_as": {"heat capacity": "harmonic, at constant volume, at 298 K", "standard entropy": "harmonic, at 298 K"}, "values": {"heat capacity": 18.4, "standard entropy": 16.9}, "minus_measured": {"heat capacity": 0.0, "standard entropy": 0.3}, "vCPU_hours": 1.5, "longest_run": "r²SCAN single point (12 atoms, 128 k-points): 36 s on 4 vCPUs (Intel Xeon)"}]}}